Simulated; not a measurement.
{"formula": "NiO", "space_group": "Fm-3m", "property": "thermal conductivity of the lattice", "units": {"thermal conductivity of the lattice": "W/(m K)"}, "notes": ["Defects scatter too, so a real sample's value tends to lie below a perfect crystal's.", "The starting structure is a measured one from the Crystallography Open Database, with 2 atoms in the primitive cell.", "Each ground state has the lowest of a few collinear magnetic orders, which needn't be the real crystal's.", "A method without structure_from relaxed the crystal itself. Its time sums all of its runs on this crystal, with any search of magnetic orders. A method with structure_from starts from that ground state, whose runs its time leaves out, and so does one with relaxed_again_from, which then relaxes the crystal by its own method. Runs on elements and free atoms, which many crystals share, are mostly left out too. Machines differ, so like runs' times can differ severalfold. K-points are counted before symmetry."], "measured": [{"quantity": "thermal conductivity of the lattice", "value": 30, "conditions": "at 300 K, by time-domain thermoreflectance, on a single crystal", "source": "Sun et al., Materials Today Physics, 2023"}], "calculated": {"other methods": [{"method": "Slack's formula on r²SCAN's elastic constants, at 300 K", "program": "dft", "structure_from": "r²SCAN", "calculation": "Christoffel's equation for sound", "magnetic_order_of_its_ground_state": "antiferromagnetic", "notes": ["This is Slack's formula, with a Grüneisen parameter that is only guessed from Poisson's ratio. No scattering of phonons was calculated, and it is often over twofold off."], "values": {"thermal conductivity of the lattice": 36.5}, "minus_measured": {"thermal conductivity of the lattice": 6.5}, "vCPU_hours": 0.19, "longest_run": "r²SCAN relaxation in a fixed cell for the elastic constants (4 atoms, 500 k-points, spin-polarised, 1 step): 38 s on 4 vCPUs (Intel Xeon)"}]}}